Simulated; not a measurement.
{"formula": "MgAg", "space_group": "Pm-3m", "property": "stiffness", "units": {"bulk modulus": "GPa", "elastic constant C₁₁": "GPa", "elastic constant C₁₂": "GPa", "elastic constant C₄₄": "GPa"}, "notes": ["Crystals usually soften as they warm, so a modulus that is measured at room temperature tends to lie below the true one at 0 K.", "The starting structure is a measured one from the Crystallography Open Database, with 2 atoms in the primitive cell.", "A method without structure_from relaxed the crystal itself. Its time sums all of its runs on this crystal, with any search of magnetic orders. A method with structure_from starts from that ground state, whose runs its time leaves out, and so does one with relaxed_again_from, which then relaxes the crystal by its own method. Runs on elements and free atoms, which many crystals share, are mostly left out too. Machines differ, so like runs' times can differ severalfold. K-points are counted before symmetry."], "caution": "Some of these results are doubtful; see the notes after them.", "measured": [{"quantity": "bulk modulus", "value": 66.2, "conditions": "at 250 K, by ultrasonic pulse-echo, on a single crystal", "source": "Chang et al., Journal of Applied Physics, 1967"}, {"quantity": "elastic constant C₁₁", "value": 83.8, "conditions": "at 300 K, by ultrasonic pulse-echo, on a single crystal", "source": "Chang et al., Journal of Applied Physics, 1967"}, {"quantity": "elastic constant C₁₂", "value": 56.4, "conditions": "at 300 K, by ultrasonic pulse-echo, on a single crystal", "source": "Chang et al., Journal of Applied Physics, 1967"}, {"quantity": "elastic constant C₄₄", "value": 47.5, "conditions": "at 300 K, by ultrasonic pulse-echo, on a single crystal", "source": "Chang et al., Journal of Applied Physics, 1967"}], "calculated": {"learned potentials": [{"method": "PET-MAD, Reuss's bound at 300 K, on a structure that the potential relaxed and DFT didn't", "program": "the learned potential PET-MAD", "relaxed_again_from": "r²SCAN", "calculation": "quasi-harmonic phonons in a learned potential", "values": {"bulk modulus": 60.7}, "details": {"bulk modulus": "and 65.8 at 0 K without vibrations"}, "minus_measured": {"bulk modulus": -5.5}, "vCPU_hours": 0.05, "longest_run": "The learned potential PET-MAD, relaxation, and quasi-harmonic phonons in supercells (2-atom unit cell): 31 s on 4 vCPUs (Intel Xeon)"}, {"method": "PET-OMAD, Reuss's bound at 300 K, on a structure that the potential relaxed and DFT didn't", "program": "the learned potential PET-OMAD", "relaxed_again_from": "r²SCAN", "calculation": "quasi-harmonic phonons in a learned potential", "values": {"bulk modulus": 60.8}, "details": {"bulk modulus": "and 67.2 at 0 K without vibrations"}, "minus_measured": {"bulk modulus": -5.4}, "vCPU_hours": 0.034, "longest_run": "The learned potential PET-OMAD, relaxation, and quasi-harmonic phonons in supercells (2-atom unit cell): 23 s on 4 vCPUs (Intel Xeon)"}, {"method": "PET-OMat, Reuss's bound at 300 K, on a structure that the potential relaxed and DFT didn't", "program": "the learned potential PET-OMat", "relaxed_again_from": "r²SCAN", "calculation": "quasi-harmonic phonons in a learned potential", "values": {"bulk modulus": 57.3}, "details": {"bulk modulus": "and 62.6 at 0 K without vibrations"}, "minus_measured": {"bulk modulus": -8.9}, "vCPU_hours": 0.037, "longest_run": "The learned potential PET-OMat, relaxation, and quasi-harmonic phonons in supercells (2-atom unit cell): 24 s on 4 vCPUs (Intel Xeon)"}], "the local density approximation": [{"method": "LDA", "program": "our DFT code", "structure_from": "LDA", "calculation": "small strains", "values": {"bulk modulus": 82.6, "elastic constant C₁₁": 101, "elastic constant C₁₂": 73.3, "elastic constant C₄₄": 60.6}, "minus_measured": {"bulk modulus": 16.4, "elastic constant C₁₁": 17, "elastic constant C₁₂": 16.9, "elastic constant C₄₄": 13.1}, "vCPU_hours": 0.036, "longest_run": "Our DFT code, LDA relaxation in a fixed cell for the elastic constants (2 atoms, 25×25×25 k-mesh, 1 step): 5 s on 16 vCPUs (AMD EPYC)"}], "GGAs": [{"method": "AM05", "program": "VASP 6.6.1", "structure_from": "AM05", "calculation": "small strains", "values": {"bulk modulus": 70.9, "elastic constant C₁₁": 88.1, "elastic constant C₁₂": 62.3, "elastic constant C₄₄": 55.3}, "minus_measured": {"bulk modulus": 4.7, "elastic constant C₁₁": 4.3, "elastic constant C₁₂": 5.9, "elastic constant C₄₄": 7.8}}, {"method": "BLYP", "program": "our DFT code", "structure_from": "BLYP", "calculation": "small strains", "values": {"bulk modulus": 56.9, "elastic constant C₁₁": 72.3, "elastic constant C₁₂": 49.2, "elastic constant C₄₄": 37.4}, "minus_measured": {"bulk modulus": -9.3, "elastic constant C₁₁": -11.5, "elastic constant C₁₂": -7.2, "elastic constant C₄₄": -10.1}, "vCPU_hours": 0.04, "longest_run": "Our DFT code, BLYP relaxation in a fixed cell for the elastic constants (2 atoms, 24×24×24 k-mesh, 1 step): 5 s on 16 vCPUs (AMD EPYC)"}, {"method": "PBE", "program": "our DFT code", "structure_from": "PBE", "calculation": "small strains", "values": {"bulk modulus": 64.2, "elastic constant C₁₁": 80.7, "elastic constant C₁₂": 56.0, "elastic constant C₄₄": 48.6}, "minus_measured": {"bulk modulus": -2.0, "elastic constant C₁₁": -3.1, "elastic constant C₁₂": -0.4, "elastic constant C₄₄": 1.1}, "vCPU_hours": 0.044, "longest_run": "Our DFT code, PBE relaxation in a fixed cell for the elastic constants (2 atoms, 24×24×24 k-mesh, 1 step): 5 s on 16 vCPUs (AMD EPYC)"}, {"method": "PBEsol", "program": "our DFT code", "structure_from": "PBEsol", "calculation": "small strains", "values": {"bulk modulus": 73.1, "elastic constant C₁₁": 90.6, "elastic constant C₁₂": 64.3, "elastic constant C₄₄": 56.2}, "minus_measured": {"bulk modulus": 6.9, "elastic constant C₁₁": 6.8, "elastic constant C₁₂": 7.9, "elastic constant C₄₄": 8.7}, "vCPU_hours": 0.04, "longest_run": "Our DFT code, PBEsol relaxation in a fixed cell for the elastic constants (2 atoms, 25×25×25 k-mesh, 1 step): 6 s on 16 vCPUs (Intel Xeon)"}, {"method": "PBEsol, Reuss's bound at 300 K, on the crystal relaxed again in that", "program": "Our DFT code; the learned potential PET-OMAD; the learned potential PET-MAD; the learned potential PET-OMat", "relaxed_again_from": "r²SCAN", "calculation": "quasi-harmonic phonons", "notes": ["Learned potentials only chose its wavevectors and screened its stability."], "values": {"bulk modulus": 66.7}, "details": {"bulk modulus": "and 72.5 at 0 K without vibrations"}, "minus_measured": {"bulk modulus": 0.5}, "vCPU_hours": 0.3, "longest_run": "Our DFT code, PBEsol single point (8 atoms, 196 k-points): 29 s on 4 vCPUs (Intel Xeon)"}, {"method": "revPBE", "program": "our DFT code", "structure_from": "revPBE", "calculation": "small strains", "values": {"bulk modulus": 58.6, "elastic constant C₁₁": 74.4, "elastic constant C₁₂": 50.6, "elastic constant C₄₄": 45.5}, "minus_measured": {"bulk modulus": -7.6, "elastic constant C₁₁": -9.4, "elastic constant C₁₂": -5.8, "elastic constant C₄₄": -2.0}, "vCPU_hours": 0.044, "longest_run": "Our DFT code, revPBE relaxation in a fixed cell for the elastic constants (2 atoms, 24×24×24 k-mesh, 1 step): 7 s on 16 vCPUs (Intel Xeon)"}, {"method": "RPBE", "program": "our DFT code", "structure_from": "RPBE", "calculation": "small strains", "values": {"bulk modulus": 56.9, "elastic constant C₁₁": 72.5, "elastic constant C₁₂": 49.1, "elastic constant C₄₄": 44.4}, "minus_measured": {"bulk modulus": -9.3, "elastic constant C₁₁": -11.3, "elastic constant C₁₂": -7.3, "elastic constant C₄₄": -3.1}, "vCPU_hours": 0.027, "longest_run": "Our DFT code, RPBE relaxation in a fixed cell for the elastic constants (2 atoms, 24×24×24 k-mesh, 1 step): 3 s on 16 vCPUs (AMD EPYC)"}], "GGAs with dispersion forces": [{"method": "BEEF-vdW", "program": "VASP 6.6.1", "structure_from": "BEEF-vdW", "calculation": "small strains", "values": {"bulk modulus": 58.6, "elastic constant C₁₁": 75.0, "elastic constant C₁₂": 50.5, "elastic constant C₄₄": 43.4}, "minus_measured": {"bulk modulus": -7.6, "elastic constant C₁₁": -8.8, "elastic constant C₁₂": -5.9, "elastic constant C₄₄": -4.1}}, {"method": "optB86b-vdW", "program": "VASP 6.6.1", "structure_from": "optB86b-vdW", "calculation": "small strains", "values": {"bulk modulus": 69.7, "elastic constant C₁₁": 87.4, "elastic constant C₁₂": 60.8, "elastic constant C₄₄": 51.0}, "minus_measured": {"bulk modulus": 3.5, "elastic constant C₁₁": 3.6, "elastic constant C₁₂": 4.4, "elastic constant C₄₄": 3.5}}, {"method": "optB88-vdW", "program": "VASP 6.6.1", "structure_from": "optB88-vdW", "calculation": "small strains", "values": {"bulk modulus": 67.5, "elastic constant C₁₁": 85.0, "elastic constant C₁₂": 58.8, "elastic constant C₄₄": 46.8}, "minus_measured": {"bulk modulus": 1.3, "elastic constant C₁₁": 1.2, "elastic constant C₁₂": 2.4, "elastic constant C₄₄": -0.7}}, {"method": "PBE+D3", "program": "our DFT code", "structure_from": "PBE+D3", "calculation": "small strains", "values": {"bulk modulus": 74.8, "elastic constant C₁₁": 94.1, "elastic constant C₁₂": 65.2, "elastic constant C₄₄": 59.0}, "minus_measured": {"bulk modulus": 8.6, "elastic constant C₁₁": 10.3, "elastic constant C₁₂": 8.8, "elastic constant C₄₄": 11.5}, "vCPU_hours": 0.04, "longest_run": "Our DFT code, PBE+D3 relaxation in a fixed cell for the elastic constants (2 atoms, 25×25×25 k-mesh, 1 step): 5 s on 16 vCPUs (AMD EPYC)"}, {"method": "rev-vdW-DF2", "program": "VASP 6.6.1", "structure_from": "rev-vdW-DF2", "calculation": "small strains", "values": {"bulk modulus": 68.2, "elastic constant C₁₁": 85.5, "elastic constant C₁₂": 59.6, "elastic constant C₄₄": 49.5}, "minus_measured": {"bulk modulus": 2.0, "elastic constant C₁₁": 1.7, "elastic constant C₁₂": 3.2, "elastic constant C₄₄": 2.0}}, {"method": "revPBE+D3", "program": "our DFT code", "structure_from": "revPBE+D3", "calculation": "small strains", "values": {"bulk modulus": 78.3, "elastic constant C₁₁": 99.5, "elastic constant C₁₂": 67.7, "elastic constant C₄₄": 64.8}, "minus_measured": {"bulk modulus": 12.1, "elastic constant C₁₁": 15.7, "elastic constant C₁₂": 11.3, "elastic constant C₄₄": 17.3}, "vCPU_hours": 0.031, "longest_run": "Our DFT code, revPBE+D3 relaxation in a fixed cell for the elastic constants (2 atoms, 25×25×25 k-mesh, 1 step): 4 s on 16 vCPUs (AMD EPYC)"}, {"method": "rVV10", "program": "VASP 6.6.1", "structure_from": "rVV10", "calculation": "small strains", "values": {"bulk modulus": 65.8, "elastic constant C₁₁": 83.0, "elastic constant C₁₂": 57.2, "elastic constant C₄₄": 45.7}, "minus_measured": {"bulk modulus": -0.4, "elastic constant C₁₁": -0.8, "elastic constant C₁₂": 0.8, "elastic constant C₄₄": -1.8}}, {"method": "vdW-DF-cx", "program": "VASP 6.6.1", "structure_from": "vdW-DF-cx", "calculation": "small strains", "values": {"bulk modulus": 70.4, "elastic constant C₁₁": 88.3, "elastic constant C₁₂": 61.4, "elastic constant C₄₄": 53.2}, "minus_measured": {"bulk modulus": 4.2, "elastic constant C₁₁": 4.5, "elastic constant C₁₂": 5.0, "elastic constant C₄₄": 5.7}}, {"method": "vdW-DF2", "program": "VASP 6.6.1", "structure_from": "vdW-DF2", "calculation": "small strains", "values": {"bulk modulus": 53.5, "elastic constant C₁₁": 68.4, "elastic constant C₁₂": 46.0, "elastic constant C₄₄": 33.2}, "minus_measured": {"bulk modulus": -12.7, "elastic constant C₁₁": -15.4, "elastic constant C₁₂": -10.4, "elastic constant C₄₄": -14.3}}, {"method": "vdW-DF3-opt2", "program": "VASP 6.6.1", "structure_from": "vdW-DF3-opt2", "calculation": "small strains", "values": {"bulk modulus": 69.3, "elastic constant C₁₁": 86.7, "elastic constant C₁₂": 60.6, "elastic constant C₄₄": 50.2}, "minus_measured": {"bulk modulus": 3.1, "elastic constant C₁₁": 2.9, "elastic constant C₁₂": 4.2, "elastic constant C₄₄": 2.7}}], "meta-GGAs": [{"method": "LAK", "program": "VASP 6.6.1", "structure_from": "LAK", "calculation": "small strains", "values": {"bulk modulus": 57.6, "elastic constant C₁₁": 74.1, "elastic constant C₁₂": 49.4, "elastic constant C₄₄": 45.8}, "minus_measured": {"bulk modulus": -8.6, "elastic constant C₁₁": -9.7, "elastic constant C₁₂": -7.0, "elastic constant C₄₄": -1.7}}, {"method": "MS2", "program": "VASP 6.6.1", "structure_from": "MS2", "calculation": "small strains", "values": {"bulk modulus": 73.3, "elastic constant C₁₁": 91.3, "elastic constant C₁₂": 64.3, "elastic constant C₄₄": 56.3}, "minus_measured": {"bulk modulus": 7.1, "elastic constant C₁₁": 7.5, "elastic constant C₁₂": 7.9, "elastic constant C₄₄": 8.8}}, {"method": "OFR2", "program": "VASP 6.6.1", "structure_from": "OFR2", "calculation": "small strains", "values": {"bulk modulus": 75.4, "elastic constant C₁₁": 93.2, "elastic constant C₁₂": 66.5, "elastic constant C₄₄": 56.4}, "minus_measured": {"bulk modulus": 9.2, "elastic constant C₁₁": 9.4, "elastic constant C₁₂": 10.1, "elastic constant C₄₄": 8.9}}, {"method": "revTPSS", "program": "VASP 6.6.1", "structure_from": "revTPSS", "calculation": "small strains", "values": {"bulk modulus": 73.0, "elastic constant C₁₁": 90.7, "elastic constant C₁₂": 64.2, "elastic constant C₄₄": 56.9}, "minus_measured": {"bulk modulus": 6.8, "elastic constant C₁₁": 6.9, "elastic constant C₁₂": 7.8, "elastic constant C₄₄": 9.4}}, {"method": "r²SCAN", "program": "our DFT code", "structure_from": "r²SCAN", "calculation": "small strains", "values": {"bulk modulus": 70.8, "elastic constant C₁₁": 90.0, "elastic constant C₁₂": 61.2, "elastic constant C₄₄": 54.8}, "minus_measured": {"bulk modulus": 4.6, "elastic constant C₁₁": 6.2, "elastic constant C₁₂": 4.8, "elastic constant C₄₄": 7.3}, "vCPU_hours": 0.1, "longest_run": "Our DFT code, r²SCAN relaxation in a fixed cell for the elastic constants (2 atoms, 25×25×25 k-mesh, 1 step): 12 s on 16 vCPUs (Intel Xeon Platinum 8488C)"}, {"method": "r²SCAN", "program": "VASP 6.6.1", "structure_from": "r²SCAN", "calculation": "small strains", "values": {"bulk modulus": 72.2, "elastic constant C₁₁": 91.8, "elastic constant C₁₂": 62.3, "elastic constant C₄₄": 53.9}, "minus_measured": {"bulk modulus": 6.0, "elastic constant C₁₁": 8.0, "elastic constant C₁₂": 5.9, "elastic constant C₄₄": 6.4}}, {"method": "r²SCAN+D3", "program": "our DFT code", "structure_from": "r²SCAN+D3", "calculation": "small strains", "values": {"bulk modulus": 76.3, "elastic constant C₁₁": 97.0, "elastic constant C₁₂": 65.9, "elastic constant C₄₄": 59.6}, "minus_measured": {"bulk modulus": 10.1, "elastic constant C₁₁": 13.2, "elastic constant C₁₂": 9.5, "elastic constant C₄₄": 12.1}, "vCPU_hours": 0.12, "longest_run": "Our DFT code, r²SCAN+D3 relaxation in a fixed cell for the elastic constants (2 atoms, 25×25×25 k-mesh, 1 step): 14 s on 16 vCPUs (Intel Xeon)"}, {"method": "r²SCAN+D4", "program": "our DFT code", "structure_from": "r²SCAN+D4", "calculation": "small strains", "values": {"bulk modulus": 73.1, "elastic constant C₁₁": 93.0, "elastic constant C₁₂": 63.2, "elastic constant C₄₄": 56.7}, "minus_measured": {"bulk modulus": 6.9, "elastic constant C₁₁": 9.2, "elastic constant C₁₂": 6.8, "elastic constant C₄₄": 9.2}, "vCPU_hours": 0.18, "longest_run": "Our DFT code, r²SCAN+D4 relaxation in a fixed cell for the elastic constants (2 atoms, 25×25×25 k-mesh, 1 step): 22 s on 16 vCPUs (Intel Xeon)"}, {"method": "r²SCAN+rVV10", "program": "our DFT code", "structure_from": "r²SCAN+rVV10", "calculation": "small strains", "values": {"bulk modulus": 73.8, "elastic constant C₁₁": 93.6, "elastic constant C₁₂": 64.0, "elastic constant C₄₄": 57.2}, "minus_measured": {"bulk modulus": 7.6, "elastic constant C₁₁": 9.8, "elastic constant C₁₂": 7.6, "elastic constant C₄₄": 9.7}, "vCPU_hours": 0.093, "longest_run": "Our DFT code, r²SCAN+rVV10 relaxation in a fixed cell for the elastic constants (2 atoms, 25×25×25 k-mesh, 1 step): 12 s on 16 vCPUs (AMD EPYC)"}, {"method": "r²SCAN, Reuss's bound at 300 K", "program": "Our DFT code; the learned potential PET-OMAD; the learned potential PET-MAD; the learned potential PET-OMat", "structure_from": "r²SCAN", "calculation": "quasi-harmonic phonons", "notes": ["Learned potentials only chose its wavevectors and screened its stability."], "values": {"bulk modulus": 64.7}, "details": {"bulk modulus": "and 70.3 at 0 K without vibrations"}, "minus_measured": {"bulk modulus": -1.5}, "vCPU_hours": 0.58, "longest_run": "Our DFT code, r²SCAN single point (8 atoms, 245 k-points): 59 s on 4 vCPUs (Intel Xeon)"}, {"method": "SCAN", "program": "VASP 6.6.1", "structure_from": "SCAN", "calculation": "small strains", "values": {"bulk modulus": 76.2, "elastic constant C₁₁": 97.9, "elastic constant C₁₂": 65.4, "elastic constant C₄₄": 57.4}, "minus_measured": {"bulk modulus": 10.0, "elastic constant C₁₁": 14.1, "elastic constant C₁₂": 9.0, "elastic constant C₄₄": 9.9}}], "hybrid functionals": [{"method": "B3LYP", "program": "our DFT code", "structure_from": "B3LYP", "calculation": "small strains in a hybrid", "notes": ["Our DFT code strained the relaxed crystal in B3LYP. Its stresses are corrected for a coarse k-mesh by runs of r²SCAN.", "With unscreened exchange a metal's shear constants may be further off."], "caution": "Some of these results are doubtful; see the notes after them.", "values": {"bulk modulus": 59.9, "elastic constant C₁₁": 82.5, "elastic constant C₁₂": 48.6, "elastic constant C₄₄": 45.4}, "minus_measured": {"bulk modulus": -6.3, "elastic constant C₁₁": -1.3, "elastic constant C₁₂": -7.8, "elastic constant C₄₄": -2.1}, "vCPU_hours": 0.85, "longest_run": "Our DFT code, B3LYP single point for the elastic constants (2 atoms, 1,458 k-points): 46 s on 16 vCPUs (AMD EPYC)", "notes_on_the_results": {"notes": ["With 1,458 k-points on the coarse mesh in place of 1,024, the bulk and shear moduli are 59.7 and 29.7 GPa, and single strains' stiffnesses move by up to 5%."]}}, {"method": "HSE06", "program": "our DFT code", "structure_from": "HSE06", "calculation": "small strains in HSE06", "notes": ["Our DFT code strained the relaxed crystal in HSE06. Its stresses are corrected for a coarse k-mesh by runs of r²SCAN."], "caution": "Some of these results are doubtful; see the notes after them.", "values": {"bulk modulus": 63.8, "elastic constant C₁₁": 81.6, "elastic constant C₁₂": 54.9, "elastic constant C₄₄": 50.8}, "minus_measured": {"bulk modulus": -2.4, "elastic constant C₁₁": -2.2, "elastic constant C₁₂": -1.5, "elastic constant C₄₄": 3.3}, "vCPU_hours": 1.4, "longest_run": "Our DFT code, HSE06 single point for the elastic constants (2 atoms, 2,048 k-points): 1.8 min on 16 vCPUs (AMD EPYC)", "notes_on_the_results": {"notes": ["With 2,048 k-points on the coarse mesh in place of 1,372, the bulk and shear moduli are 64.0 and 31.4 GPa, and single strains' stiffnesses move by up to 6%."]}}, {"method": "HSE06+D3", "program": "our DFT code", "structure_from": "HSE06+D3", "calculation": "small strains in HSE06", "notes": ["Our DFT code strained the relaxed crystal in HSE06+D3. Its stresses are corrected for a coarse k-mesh by runs of r²SCAN+rVV10."], "caution": "Some of these results are doubtful; see the notes after them.", "values": {"bulk modulus": 78.5, "elastic constant C₁₁": 100, "elastic constant C₁₂": 67.8, "elastic constant C₄₄": 64.2}, "minus_measured": {"bulk modulus": 12.3, "elastic constant C₁₁": 16, "elastic constant C₁₂": 11.4, "elastic constant C₄₄": 16.7}, "vCPU_hours": 0.9, "longest_run": "Our DFT code, HSE06+D3 single point for the elastic constants (2 atoms, 2,048 k-points): 62 s on 16 vCPUs (AMD EPYC)", "notes_on_the_results": {"notes": ["With 2,048 k-points on the coarse mesh in place of 1,372, the bulk and shear moduli are 78.6 and 39.2 GPa, and single strains' stiffnesses move by up to 7%."]}}, {"method": "HSEsol", "program": "our DFT code", "structure_from": "HSEsol", "calculation": "small strains in a hybrid", "notes": ["Our DFT code strained the relaxed crystal in HSEsol. Its stresses are corrected for a coarse k-mesh by runs of r²SCAN."], "caution": "Some of these results are doubtful; see the notes after them.", "values": {"bulk modulus": 70.3, "elastic constant C₁₁": 88.9, "elastic constant C₁₂": 61.0, "elastic constant C₄₄": 55.5}, "minus_measured": {"bulk modulus": 4.1, "elastic constant C₁₁": 5.1, "elastic constant C₁₂": 4.6, "elastic constant C₄₄": 8.0}, "vCPU_hours": 1.4, "longest_run": "Our DFT code, HSEsol single point for the elastic constants (2 atoms, 2,048 k-points): 2.1 min on 16 vCPUs (AMD EPYC)", "notes_on_the_results": {"notes": ["With 2,048 k-points on the coarse mesh in place of 1,372, the bulk and shear moduli are 70.5 and 33.7 GPa, and single strains' stiffnesses move by up to 5%."]}}, {"method": "PBE0", "program": "our DFT code", "structure_from": "PBE0", "calculation": "small strains in a hybrid", "caution": "Some of these results are doubtful; see the notes after them.", "values": {"bulk modulus": 64.4}, "minus_measured": {"bulk modulus": -1.8}, "vCPU_hours": 1.3, "longest_run": "Our DFT code, PBE0 single point for the elastic constants (2 atoms, 2,048 k-points): 2.1 min on 16 vCPUs (AMD EPYC)", "notes_on_the_results": {"notes": ["The stiffness against some strain depends too strongly on the k-mesh.", "With 2,048 k-points on the coarse mesh in place of 1,372, the bulk and shear moduli are 64.5 and 36.2 GPa, and single strains' stiffnesses move by up to 265%."]}}, {"method": "r²SCAN0", "program": "our DFT code", "structure_from": "r²SCAN0", "calculation": "small strains in a hybrid", "caution": "Some of these results are doubtful; see the notes after them.", "values": {"bulk modulus": 68.5}, "minus_measured": {"bulk modulus": 2.3}, "vCPU_hours": 1.2, "longest_run": "Our DFT code, r²SCAN0 relaxation in a fixed cell for the elastic constants (2 atoms, 1,372 k-points, 1 step): 66 s on 16 vCPUs (AMD EPYC)", "notes_on_the_results": {"notes": ["The stiffness against some strain depends too strongly on the k-mesh.", "With 2,048 k-points on the coarse mesh in place of 1,372, the bulk and shear moduli are 68.6 and 40.4 GPa, and single strains' stiffnesses move by up to 319%."]}}, {"method": "r²SCANh", "program": "our DFT code", "structure_from": "r²SCANh", "calculation": "small strains in a hybrid", "notes": ["Our DFT code strained the relaxed crystal in r²SCANh. Its stresses are corrected for a coarse k-mesh by runs of r²SCAN.", "With unscreened exchange a metal's shear constants may be further off."], "caution": "Some of these results are doubtful; see the notes after them.", "values": {"bulk modulus": 70.3, "elastic constant C₁₁": 85.6, "elastic constant C₁₂": 62.7, "elastic constant C₄₄": 53.2}, "minus_measured": {"bulk modulus": 4.1, "elastic constant C₁₁": 1.8, "elastic constant C₁₂": 6.3, "elastic constant C₄₄": 5.7}, "vCPU_hours": 0.99, "H100_GPU_hours": 0.0026, "longest_run": "Our DFT code, r²SCANh relaxation in a fixed cell for the elastic constants (2 atoms, 1,372 k-points, 1 step): 64 s on 16 vCPUs (AMD EPYC)", "notes_on_the_results": {"notes": ["With 2,048 k-points on the coarse mesh in place of 1,372, the bulk and shear moduli are 70.4 and 34.7 GPa, and single strains' stiffnesses move by up to 40%."]}}], "the RPA": [{"method": "RPA", "program": "our DFT code", "structure_from": "r²SCAN", "calculation": "the RPA on the bulk modulus", "uncertainty_of_the_calculation": {"bulk modulus": 3.4}, "values": {"bulk modulus": 70.7}, "minus_measured": {"bulk modulus": 4.5}, "vCPU_hours": 11, "longest_run": "Our DFT code, RPA@r²SCAN total energy at reduced cutoffs with its ground state (2 atoms, 6×6×6 k-mesh, 67 empty bands, 200 eV response cutoff): 14 min on 16 vCPUs (AMD EPYC)"}]}, "without_a_value": [{"methods": ["AFQMC on the volume, on r²SCAN in our DFT code"], "why": "Our set-up doesn't run it: As it's set up here, AFQMC walks closed shells at one k-point, so it takes only an insulator without moments, and this crystal isn't one."}], "notes_on_the_results": {"notes_on_several_methods": [{"methods": ["B3LYP", "HSE06", "HSE06+D3", "HSEsol", "r²SCANh"], "note": "r²SCAN has next to no gap there, so that correction is rough."}]}}